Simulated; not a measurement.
{"formula": "NaBiO3", "space_group": "R-3", "property": "cell", "units": {"volume": "Å³ per atom", "a": "Å", "c": "Å"}, "notes": ["The measured volume is a single paper's, mostly at room temperature, and other papers' can differ from it by 1 or 2%.", "A calculated cell leaves out zero-point and thermal expansion, unless its method names them.", "The starting structure is a measured one from the Crystallography Open Database, with 10 atoms in the primitive cell.", "A method without structure_from relaxed the crystal itself. Its time sums all of its runs on this crystal, with any search of magnetic orders. A method with structure_from starts from that ground state, whose runs its time leaves out, and so does one with relaxed_again_from, which then relaxes the crystal by its own method. Runs on elements and free atoms, which many crystals share, are mostly left out too. Machines differ, so like runs' times can differ severalfold. K-points are counted before symmetry."], "measured": [{"quantity": "volume", "value": 14.3, "conditions": "at an unlisted temperature", "source": "Kumada et al., Materials Research Bulletin 35, 2397, 2000; COD 1526788"}, {"quantity": "a", "value": 5.567, "conditions": "at an unlisted temperature", "source": "Kumada et al., Materials Research Bulletin 35, 2397, 2000; COD 1526788"}, {"quantity": "c", "value": 15.989, "conditions": "at an unlisted temperature", "source": "Kumada et al., Materials Research Bulletin 35, 2397, 2000; COD 1526788"}], "calculated": {"the local density approximation": [{"method": "LDA", "program": "our DFT code", "values": {"volume": 13.76, "a": 5.541, "c": 15.519}, "minus_measured": {"volume": -0.54, "a": -0.026, "c": -0.47}, "volume_above_measured_percent": -3.8, "vCPU_hours": 0.036, "longest_run": "Our DFT code, LDA single point (10 atoms, 320 k-points): 7 s on 4 vCPUs (Intel Xeon)"}], "GGAs": [{"method": "AM05", "program": "VASP 6.6.1", "values": {"volume": 14.78, "a": 5.614, "c": 16.246}, "minus_measured": {"volume": 0.48, "a": 0.047, "c": 0.257}, "volume_above_measured_percent": 3.3}, {"method": "BLYP", "program": "our DFT code", "values": {"volume": 15.64, "a": 5.741, "c": 16.438}, "minus_measured": {"volume": 1.34, "a": 0.174, "c": 0.449}, "volume_above_measured_percent": 9.3, "vCPU_hours": 0.059, "longest_run": "Our DFT code, BLYP single point (10 atoms, 4×4×4 k-mesh, spin-polarised): 13 s on 4 vCPUs (Intel Xeon)"}, {"method": "PBE", "program": "VASP 6.6.1", "values": {"volume": 15.14, "a": 5.672, "c": 16.301}, "minus_measured": {"volume": 0.84, "a": 0.105, "c": 0.312}, "volume_above_measured_percent": 5.8}, {"method": "PBE", "program": "our DFT code", "values": {"volume": 15.12, "a": 5.666, "c": 16.316}, "minus_measured": {"volume": 0.82, "a": 0.099, "c": 0.327}, "volume_above_measured_percent": 5.7, "vCPU_hours": 0.038, "longest_run": "Our DFT code, PBE single point (10 atoms, 320 k-points): 8 s on 4 vCPUs (Intel Xeon)"}, {"method": "PBEsol", "program": "our DFT code", "values": {"volume": 14.5, "a": 5.599, "c": 16.019}, "minus_measured": {"volume": 0.2, "a": 0.032, "c": 0.03}, "volume_above_measured_percent": 1.3, "vCPU_hours": 0.038, "longest_run": "Our DFT code, PBEsol single point (10 atoms, 320 k-points): 8 s on 4 vCPUs (Intel Xeon)"}, {"method": "PBEsol", "program": "VASP 6.6.1", "values": {"volume": 14.55, "a": 5.603, "c": 16.05}, "minus_measured": {"volume": 0.25, "a": 0.036, "c": 0.061}, "volume_above_measured_percent": 1.7}, {"method": "revPBE", "program": "our DFT code", "values": {"volume": 15.74, "a": 5.712, "c": 16.708}, "minus_measured": {"volume": 1.44, "a": 0.145, "c": 0.719}, "volume_above_measured_percent": 10.0, "vCPU_hours": 0.046, "longest_run": "Our DFT code, revPBE single point with band energies (10 atoms, 4×4×4 k-mesh, bands at 41 k-points): 12 s on 4 vCPUs (Intel Xeon)"}, {"method": "RPBE", "program": "our DFT code", "values": {"volume": 15.85, "a": 5.725, "c": 16.755}, "minus_measured": {"volume": 1.55, "a": 0.158, "c": 0.766}, "volume_above_measured_percent": 10.8, "vCPU_hours": 0.042, "longest_run": "Our DFT code, RPBE single point (10 atoms, 245 k-points): 8 s on 4 vCPUs (Intel Xeon)"}], "GGAs with dispersion forces": [{"method": "BEEF-vdW", "program": "VASP 6.6.1", "values": {"volume": 15.23, "a": 5.695, "c": 16.269}, "minus_measured": {"volume": 0.93, "a": 0.128, "c": 0.28}, "volume_above_measured_percent": 6.5}, {"method": "optB86b-vdW", "program": "VASP 6.6.1", "values": {"volume": 14.59, "a": 5.636, "c": 15.918}, "minus_measured": {"volume": 0.29, "a": 0.069, "c": -0.071}, "volume_above_measured_percent": 2.0}, {"method": "optB88-vdW", "program": "VASP 6.6.1", "values": {"volume": 14.67, "a": 5.657, "c": 15.878}, "minus_measured": {"volume": 0.37, "a": 0.09, "c": -0.111}, "volume_above_measured_percent": 2.5}, {"method": "PBE+D3", "program": "our DFT code", "values": {"volume": 14.5, "a": 5.627, "c": 15.865}, "minus_measured": {"volume": 0.2, "a": 0.06, "c": -0.124}, "volume_above_measured_percent": 1.4, "vCPU_hours": 0.039, "longest_run": "Our DFT code, PBE+D3 single point (10 atoms, 320 k-points): 8 s on 4 vCPUs (Intel Xeon)"}, {"method": "rev-vdW-DF2", "program": "VASP 6.6.1", "values": {"volume": 14.66, "a": 5.642, "c": 15.951}, "minus_measured": {"volume": 0.36, "a": 0.075, "c": -0.038}, "volume_above_measured_percent": 2.5}, {"method": "revPBE+D3", "program": "our DFT code", "values": {"volume": 14.52, "a": 5.631, "c": 15.861}, "minus_measured": {"volume": 0.22, "a": 0.064, "c": -0.128}, "volume_above_measured_percent": 1.5, "vCPU_hours": 0.046, "longest_run": "Our DFT code, revPBE+D3 single point (10 atoms, 4×4×4 k-mesh, spin-polarised): 13 s on 4 vCPUs (Intel Xeon)"}, {"method": "rVV10", "program": "VASP 6.6.1", "values": {"volume": 14.84, "a": 5.699, "c": 15.83}, "minus_measured": {"volume": 0.54, "a": 0.132, "c": -0.159}, "volume_above_measured_percent": 3.7}, {"method": "vdW-DF-cx", "program": "VASP 6.6.1", "values": {"volume": 14.69, "a": 5.623, "c": 16.088}, "minus_measured": {"volume": 0.39, "a": 0.056, "c": 0.099}, "volume_above_measured_percent": 2.7}, {"method": "vdW-DF2", "program": "VASP 6.6.1", "values": {"volume": 15.52, "a": 5.785, "c": 16.067}, "minus_measured": {"volume": 1.22, "a": 0.218, "c": 0.078}, "volume_above_measured_percent": 8.5}, {"method": "vdW-DF3-opt2", "program": "VASP 6.6.1", "values": {"volume": 14.53, "a": 5.633, "c": 15.864}, "minus_measured": {"volume": 0.23, "a": 0.066, "c": -0.125}, "volume_above_measured_percent": 1.6}], "meta-GGAs": [{"method": "LAK", "program": "VASP 6.6.1", "values": {"volume": 14.36, "a": 5.626, "c": 15.716}, "minus_measured": {"volume": 0.06, "a": 0.059, "c": -0.273}, "volume_above_measured_percent": 0.4}, {"method": "MS2", "program": "VASP 6.6.1", "values": {"volume": 14.34, "a": 5.586, "c": 15.923}, "minus_measured": {"volume": 0.04, "a": 0.019, "c": -0.066}, "volume_above_measured_percent": 0.3}, {"method": "revTPSS", "program": "VASP 6.6.1", "values": {"volume": 14.77, "a": 5.625, "c": 16.174}, "minus_measured": {"volume": 0.47, "a": 0.058, "c": 0.185}, "volume_above_measured_percent": 3.3}, {"method": "r²SCAN", "program": "our DFT code", "values": {"volume": 14.32, "a": 5.586, "c": 15.893}, "minus_measured": {"volume": 0.02, "a": 0.019, "c": -0.096}, "volume_above_measured_percent": 0.1, "vCPU_hours": 0.047, "longest_run": "Our DFT code, r²SCAN single point (10 atoms, 320 k-points): 9 s on 4 vCPUs (Intel Xeon)"}, {"method": "r²SCAN", "program": "VASP 6.6.1", "values": {"volume": 14.29, "a": 5.587, "c": 15.856}, "minus_measured": {"volume": -0.01, "a": 0.02, "c": -0.133}, "volume_above_measured_percent": -0.1}, {"method": "r²SCAN", "program": "ABINIT 10.8.3", "values": {"volume": 14.4, "a": 5.594, "c": 15.945}, "minus_measured": {"volume": 0.1, "a": 0.027, "c": -0.044}, "volume_above_measured_percent": 0.7}, {"method": "r²SCAN+D3", "program": "our DFT code", "values": {"volume": 14.06, "a": 5.569, "c": 15.7}, "minus_measured": {"volume": -0.24, "a": 0.002, "c": -0.289}, "volume_above_measured_percent": -1.7, "vCPU_hours": 0.05, "longest_run": "Our DFT code, r²SCAN+D3 single point (10 atoms, 4×4×4 k-mesh, spin-polarised): 13 s on 4 vCPUs (Intel Xeon)"}, {"method": "r²SCAN+D4", "program": "our DFT code", "values": {"volume": 14.14, "a": 5.575, "c": 15.762}, "minus_measured": {"volume": -0.16, "a": 0.008, "c": -0.227}, "volume_above_measured_percent": -1.1, "vCPU_hours": 0.043, "longest_run": "Our DFT code, r²SCAN+D4 single point (10 atoms, 320 k-points): 9 s on 4 vCPUs (Intel Xeon)"}, {"method": "r²SCAN+rVV10", "program": "our DFT code", "values": {"volume": 14.07, "a": 5.57, "c": 15.706}, "minus_measured": {"volume": -0.23, "a": 0.003, "c": -0.283}, "volume_above_measured_percent": -1.7, "vCPU_hours": 0.05, "longest_run": "Our DFT code, r²SCAN+rVV10 single point (10 atoms, 320 k-points): 10 s on 4 vCPUs (Intel Xeon)"}, {"method": "SCAN", "program": "VASP 6.6.1", "values": {"volume": 14.18, "a": 5.58, "c": 15.776}, "minus_measured": {"volume": -0.12, "a": 0.013, "c": -0.213}, "volume_above_measured_percent": -0.9}], "hybrid functionals": [{"method": "B3LYP", "program": "our DFT code", "values": {"volume": 14.83, "a": 5.628, "c": 16.219}, "minus_measured": {"volume": 0.53, "a": 0.061, "c": 0.23}, "volume_above_measured_percent": 3.7, "vCPU_hours": 0.23, "longest_run": "Our DFT code, B3LYP relaxation (10 atoms, 50 k-points, 5 steps): 23 s on 16 vCPUs (AMD EPYC)"}, {"method": "HSE06", "program": "our DFT code", "values": {"volume": 14.37, "a": 5.561, "c": 16.096}, "minus_measured": {"volume": 0.07, "a": -0.006, "c": 0.107}, "volume_above_measured_percent": 0.5, "vCPU_hours": 0.2, "longest_run": "Our DFT code, HSE06 relaxation (10 atoms, 50 k-points, 6 steps): 16 s on 16 vCPUs (AMD EPYC)"}, {"method": "HSE06", "program": "VASP 6.6.1", "values": {"volume": 14.4, "a": 5.566, "c": 16.104}, "minus_measured": {"volume": 0.1, "a": -0.001, "c": 0.115}, "volume_above_measured_percent": 0.7}, {"method": "HSE06+D3", "program": "our DFT code", "values": {"volume": 13.68, "a": 5.515, "c": 15.582}, "minus_measured": {"volume": -0.62, "a": -0.052, "c": -0.407}, "volume_above_measured_percent": -4.4, "vCPU_hours": 0.18, "longest_run": "Our DFT code, HSE06+D3 relaxation (10 atoms, 50 k-points, 6 steps): 16 s on 16 vCPUs (AMD EPYC)"}, {"method": "HSEsol", "program": "our DFT code", "values": {"volume": 13.98, "a": 5.522, "c": 15.886}, "minus_measured": {"volume": -0.32, "a": -0.045, "c": -0.103}, "volume_above_measured_percent": -2.3, "vCPU_hours": 0.55, "longest_run": "Our DFT code, HSEsol relaxation (10 atoms, 50 k-points, 6 steps): 92 s on 16 vCPUs (AMD EPYC)"}, {"method": "PBE0", "program": "our DFT code", "values": {"volume": 14.36, "a": 5.56, "c": 16.093}, "minus_measured": {"volume": 0.06, "a": -0.007, "c": 0.104}, "volume_above_measured_percent": 0.4, "vCPU_hours": 0.38, "longest_run": "Our DFT code, PBE0 relaxation (10 atoms, 50 k-points, 6 steps): 63 s on 16 vCPUs (AMD EPYC)"}, {"method": "r²SCAN0", "program": "our DFT code", "values": {"volume": 13.92, "a": 5.52, "c": 15.822}, "minus_measured": {"volume": -0.38, "a": -0.047, "c": -0.167}, "volume_above_measured_percent": -2.7, "vCPU_hours": 0.25, "longest_run": "Our DFT code, r²SCAN0 relaxation (10 atoms, 50 k-points, 6 steps): 25 s on 16 vCPUs (AMD EPYC)"}, {"method": "r²SCANh", "program": "our DFT code", "values": {"volume": 14.16, "a": 5.558, "c": 15.872}, "minus_measured": {"volume": -0.14, "a": -0.009, "c": -0.117}, "volume_above_measured_percent": -1.0, "vCPU_hours": 0.25, "longest_run": "Our DFT code, r²SCANh relaxation (10 atoms, 50 k-points, 6 steps): 24 s on 16 vCPUs (Intel Xeon)"}]}, "without_a_value": [{"methods": ["r²SCAN-L in VASP"], "why": "Our set-up doesn't run it."}, {"methods": ["OFR2 in VASP"], "why": "Our set-up doesn't run it."}]}